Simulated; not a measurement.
{"formula": "PbTe", "space_group": "Fm-3m", "property": "optical phonons", "units": {"highest phonon at Γ without LO–TO splitting": "cm⁻¹"}, "notes": ["A measured frequency includes anharmonicity, which a harmonic one leaves out, and a mode that the measurement doesn't see can lie higher.", "The starting structure is a measured one from the Crystallography Open Database, with 2 atoms in the primitive cell.", "A method without structure_from relaxed the crystal itself. Its time sums all of its runs on this crystal, with any search of magnetic orders. A method with structure_from starts from that ground state, whose runs its time leaves out, and so does one with relaxed_again_from, which then relaxes the crystal by its own method. Runs on elements and free atoms, which many crystals share, are mostly left out too. Machines differ, so like runs' times can differ severalfold. K-points are counted before symmetry."], "caution": "Some of these results are doubtful; see the notes after them.", "measured": [{"quantity": "highest zone-centre phonon that isn't an LO mode", "value": 31.7, "conditions": "a transverse optical mode, at 300 K", "source": "quoted by Zhang et al., Physical Review B, 2009"}], "calculated": {"learned potentials": [{"method": "PET-MAD, harmonic, on a structure that the potential relaxed and DFT didn't", "program": "the learned potential PET-MAD", "relaxed_again_from": "r²SCAN+rVV10", "calculation": "harmonic phonons in a learned potential", "values": {"highest phonon at Γ without LO–TO splitting": 35.3}, "minus_measured": {"highest phonon at Γ without LO–TO splitting": 3.6}, "vCPU_hours": 0.022, "longest_run": "phonopy, phonon spectrum and thermal properties from given force constants (2 atoms): 2 s on 4 vCPUs (AMD EPYC)"}, {"method": "PET-OMAD, harmonic, on a structure that the potential relaxed and DFT didn't", "program": "the learned potential PET-OMAD", "relaxed_again_from": "r²SCAN+rVV10", "calculation": "harmonic phonons in a learned potential", "values": {"highest phonon at Γ without LO–TO splitting": 43.4}, "minus_measured": {"highest phonon at Γ without LO–TO splitting": 11.7}, "vCPU_hours": 0.02, "longest_run": "phonopy, phonon spectrum and thermal properties from given force constants (2 atoms): 2 s on 4 vCPUs (AMD EPYC)"}, {"method": "PET-OMat, harmonic, on a structure that the potential relaxed and DFT didn't", "program": "the learned potential PET-OMat", "relaxed_again_from": "r²SCAN+rVV10", "calculation": "harmonic phonons in a learned potential", "qualified_as": {"highest phonon at Γ without LO–TO splitting": "negative for an imaginary frequency, though too near zero to be told from a real one"}, "caution": "Some of these results are doubtful; see the notes after them.", "values": {"highest phonon at Γ without LO–TO splitting": -7.58}, "vCPU_hours": 0.021, "longest_run": "phonopy, phonon spectrum and thermal properties from given force constants (2 atoms): 2 s on 4 vCPUs (AMD EPYC)", "notes_on_the_results": {"notes": ["Stability: there are imaginary modes at 1 of the 11 wavevectors that were calculated.", "With every imaginary mode taken as a real one of the same size, the sums over the zone give a mean frequency of 60 cm⁻¹, a zero-point energy of 11.2 meV per atom, and at 298 K an entropy of 58.5 and a heat capacity of 24.7 J/(K·mol of atoms)."]}}], "the local density approximation": [{"method": "LDA", "program": "our DFT code", "structure_from": "LDA", "calculation": "lattice dynamics at Γ", "values": {"highest phonon at Γ without LO–TO splitting": 47.0}, "minus_measured": {"highest phonon at Γ without LO–TO splitting": 15.3}, "vCPU_hours": 0.063, "longest_run": "Our DFT code, LDA DFPT Γ-point phonons with their ground state (2 atoms, 13×13×13 k-mesh): 51 s on 4 vCPUs (Intel Xeon)"}], "GGAs": [{"method": "AM05", "program": "VASP 6.6.1", "structure_from": "AM05", "calculation": "lattice dynamics at Γ", "values": {"highest phonon at Γ without LO–TO splitting": 35.7}, "minus_measured": {"highest phonon at Γ without LO–TO splitting": 4.0}}, {"method": "BLYP", "program": "our DFT code", "structure_from": "BLYP", "calculation": "lattice dynamics at Γ", "qualified_as": {"highest phonon at Γ without LO–TO splitting": "negative for an imaginary frequency, so the structure is unstable in this method"}, "notes": ["An imaginary frequency means that in BLYP the crystal would distort along that vibration."], "values": {"highest phonon at Γ without LO–TO splitting": -41.3}, "vCPU_hours": 0.019, "longest_run": "Our DFT code, BLYP DFPT Γ-point phonons with their ground state (2 atoms, 7×7×7 k-mesh): 17 s on 4 vCPUs (Intel Xeon)"}, {"method": "PBE", "program": "our DFT code", "structure_from": "PBE", "calculation": "lattice dynamics at Γ", "values": {"highest phonon at Γ without LO–TO splitting": 24.3}, "minus_measured": {"highest phonon at Γ without LO–TO splitting": -7.4}, "vCPU_hours": 0.018, "longest_run": "Our DFT code, PBE DFPT Γ-point phonons with their ground state (2 atoms, 11×11×11 k-mesh): 11 s on 4 vCPUs (Intel Xeon)"}, {"method": "PBEsol", "program": "our DFT code", "structure_from": "PBEsol", "calculation": "lattice dynamics at Γ", "values": {"highest phonon at Γ without LO–TO splitting": 44.6}, "minus_measured": {"highest phonon at Γ without LO–TO splitting": 12.9}, "vCPU_hours": 0.057, "longest_run": "Our DFT code, PBEsol DFPT Γ-point phonons with their ground state (2 atoms, 13×13×13 k-mesh): 45 s on 4 vCPUs (Intel Xeon)"}, {"method": "revPBE", "program": "our DFT code", "structure_from": "revPBE", "calculation": "lattice dynamics at Γ", "qualified_as": {"highest phonon at Γ without LO–TO splitting": "negative for an imaginary frequency, though too near zero to be told from a real one"}, "caution": "Some of these results are doubtful; see the notes after them.", "values": {"highest phonon at Γ without LO–TO splitting": -8.89}, "vCPU_hours": 0.058, "longest_run": "Our DFT code, revPBE DFPT Γ-point phonons with their ground state (2 atoms, 11×11×11 k-mesh): 36 s on 4 vCPUs (Intel Xeon)"}, {"method": "RPBE", "program": "our DFT code", "structure_from": "RPBE", "calculation": "lattice dynamics at Γ", "qualified_as": {"highest phonon at Γ without LO–TO splitting": "negative for an imaginary frequency, though too near zero to be told from a real one"}, "caution": "Some of these results are doubtful; see the notes after them.", "values": {"highest phonon at Γ without LO–TO splitting": -18.6}, "vCPU_hours": 0.027, "longest_run": "Our DFT code, RPBE DFPT Γ-point phonons with their ground state (2 atoms, 7×7×7 k-mesh): 13 s on 4 vCPUs (Intel Xeon)"}], "GGAs with dispersion forces": [{"method": "BEEF-vdW", "program": "VASP 6.6.1", "structure_from": "BEEF-vdW", "calculation": "lattice dynamics at Γ", "qualified_as": {"highest phonon at Γ without LO–TO splitting": "negative for an imaginary frequency, though too near zero to be told from a real one"}, "caution": "Some of these results are doubtful; see the notes after them.", "values": {"highest phonon at Γ without LO–TO splitting": -12.9}}, {"method": "optB86b-vdW", "program": "VASP 6.6.1", "structure_from": "optB86b-vdW", "calculation": "lattice dynamics at Γ", "values": {"highest phonon at Γ without LO–TO splitting": 40.7}, "minus_measured": {"highest phonon at Γ without LO–TO splitting": 9.0}}, {"method": "optB88-vdW", "program": "VASP 6.6.1", "structure_from": "optB88-vdW", "calculation": "lattice dynamics at Γ", "values": {"highest phonon at Γ without LO–TO splitting": 31.7}, "minus_measured": {"highest phonon at Γ without LO–TO splitting": 0.0}}, {"method": "PBE+D3", "program": "our DFT code", "structure_from": "PBE+D3", "calculation": "lattice dynamics at Γ", "values": {"highest phonon at Γ without LO–TO splitting": 46.7}, "minus_measured": {"highest phonon at Γ without LO–TO splitting": 15.0}, "vCPU_hours": 0.022, "longest_run": "Our DFT code, PBE+D3 DFPT Γ-point phonons with their ground state (2 atoms, 13×13×13 k-mesh): 14 s on 4 vCPUs (Intel Xeon)"}, {"method": "rev-vdW-DF2", "program": "VASP 6.6.1", "structure_from": "rev-vdW-DF2", "calculation": "lattice dynamics at Γ", "values": {"highest phonon at Γ without LO–TO splitting": 38.3}, "minus_measured": {"highest phonon at Γ without LO–TO splitting": 6.6}}, {"method": "revPBE+D3", "program": "our DFT code", "structure_from": "revPBE+D3", "calculation": "lattice dynamics at Γ", "values": {"highest phonon at Γ without LO–TO splitting": 53.9}, "minus_measured": {"highest phonon at Γ without LO–TO splitting": 22.2}, "vCPU_hours": 0.041, "longest_run": "Our DFT code, revPBE+D3 DFPT Γ-point phonons with their ground state (2 atoms, 8×8×8 k-mesh): 21 s on 4 vCPUs (Intel Xeon)"}, {"method": "rVV10", "program": "VASP 6.6.1", "structure_from": "rVV10", "calculation": "lattice dynamics at Γ", "values": {"highest phonon at Γ without LO–TO splitting": 30.6}, "minus_measured": {"highest phonon at Γ without LO–TO splitting": -1.1}}, {"method": "vdW-DF-cx", "program": "VASP 6.6.1", "structure_from": "vdW-DF-cx", "calculation": "lattice dynamics at Γ", "values": {"highest phonon at Γ without LO–TO splitting": 46.5}, "minus_measured": {"highest phonon at Γ without LO–TO splitting": 14.8}}, {"method": "vdW-DF2", "program": "VASP 6.6.1", "structure_from": "vdW-DF2", "calculation": "lattice dynamics at Γ", "qualified_as": {"highest phonon at Γ without LO–TO splitting": "negative for an imaginary frequency, so the structure is unstable in this method"}, "notes": ["An imaginary frequency means that in vdW-DF2 the crystal would distort along that vibration."], "values": {"highest phonon at Γ without LO–TO splitting": -32.0}}, {"method": "vdW-DF3-opt2", "program": "VASP 6.6.1", "structure_from": "vdW-DF3-opt2", "calculation": "lattice dynamics at Γ", "values": {"highest phonon at Γ without LO–TO splitting": 40.3}, "minus_measured": {"highest phonon at Γ without LO–TO splitting": 8.6}}], "meta-GGAs": [{"method": "LAK", "program": "VASP 6.6.1", "structure_from": "LAK", "calculation": "lattice dynamics at Γ", "qualified_as": {"highest phonon at Γ without LO–TO splitting": "negative for an imaginary frequency, so the structure is unstable in this method"}, "notes": ["An imaginary frequency means that in LAK the crystal would distort along that vibration."], "values": {"highest phonon at Γ without LO–TO splitting": -56.4}}, {"method": "MS2", "program": "VASP 6.6.1", "structure_from": "MS2", "calculation": "lattice dynamics at Γ", "values": {"highest phonon at Γ without LO–TO splitting": 42.5}, "minus_measured": {"highest phonon at Γ without LO–TO splitting": 10.8}}, {"method": "OFR2", "program": "VASP 6.6.1", "structure_from": "OFR2", "calculation": "lattice dynamics at Γ", "values": {"highest phonon at Γ without LO–TO splitting": 38.9}, "minus_measured": {"highest phonon at Γ without LO–TO splitting": 7.2}}, {"method": "revTPSS", "program": "VASP 6.6.1", "structure_from": "revTPSS", "calculation": "lattice dynamics at Γ", "values": {"highest phonon at Γ without LO–TO splitting": 43.5}, "minus_measured": {"highest phonon at Γ without LO–TO splitting": 11.8}}, {"method": "r²SCAN", "program": "our DFT code", "structure_from": "r²SCAN", "calculation": "lattice dynamics at Γ", "qualified_as": {"highest phonon at Γ without LO–TO splitting": "too near zero to be told from an imaginary frequency"}, "caution": "Some of these results are doubtful; see the notes after them.", "values": {"highest phonon at Γ without LO–TO splitting": 18.1}, "vCPU_hours": 0.14, "longest_run": "Our DFT code, r²SCAN DFPT Γ-point phonons with their ground state (2 atoms, 11×11×11 k-mesh): 83 s on 4 vCPUs (Intel Xeon)"}, {"method": "r²SCAN+D3", "program": "our DFT code", "structure_from": "r²SCAN+D3", "calculation": "lattice dynamics at Γ", "values": {"highest phonon at Γ without LO–TO splitting": 32.0}, "minus_measured": {"highest phonon at Γ without LO–TO splitting": 0.3}, "vCPU_hours": 0.043, "longest_run": "Our DFT code, r²SCAN+D3 DFPT Γ-point phonons with their ground state (2 atoms, 11×11×11 k-mesh): 27 s on 4 vCPUs (Intel Xeon)"}, {"method": "r²SCAN+D4", "program": "our DFT code", "structure_from": "r²SCAN+D4", "calculation": "lattice dynamics at Γ", "values": {"highest phonon at Γ without LO–TO splitting": 27.1}, "minus_measured": {"highest phonon at Γ without LO–TO splitting": -4.6}, "vCPU_hours": 0.076, "longest_run": "Our DFT code, r²SCAN+D4 finite-difference Γ-point phonons with their ground state (2 atoms, 11×11×11 k-mesh): 47 s on 4 vCPUs (Intel Xeon)"}, {"method": "r²SCAN+rVV10", "program": "our DFT code", "structure_from": "r²SCAN+rVV10", "calculation": "lattice dynamics at Γ", "values": {"highest phonon at Γ without LO–TO splitting": 34.7}, "minus_measured": {"highest phonon at Γ without LO–TO splitting": 3.0}, "vCPU_hours": 0.079, "longest_run": "Our DFT code, r²SCAN+rVV10 finite-difference Γ-point phonons with their ground state (2 atoms, 7×7×7 k-mesh): 39 s on 4 vCPUs (Intel Xeon)"}], "hybrid functionals": [{"method": "B3LYP", "program": "our DFT code", "structure_from": "B3LYP", "calculation": "lattice dynamics at Γ", "qualified_as": {"highest phonon at Γ without LO–TO splitting": "negative for an imaginary frequency, so the structure is unstable in this method"}, "notes": ["An imaginary frequency means that in B3LYP the crystal would distort along that vibration."], "values": {"highest phonon at Γ without LO–TO splitting": -46.7}, "vCPU_hours": 0.24, "longest_run": "Our DFT code, B3LYP DFPT Γ-point phonons with their ground state (2 atoms, 7×7×7 k-mesh): 55 s on 16 vCPUs (Intel Xeon)"}, {"method": "HSE06", "program": "our DFT code", "structure_from": "HSE06", "calculation": "lattice dynamics at Γ", "qualified_as": {"highest phonon at Γ without LO–TO splitting": "too near zero to be told from an imaginary frequency"}, "caution": "Some of these results are doubtful; see the notes after them.", "values": {"highest phonon at Γ without LO–TO splitting": 14.1}, "vCPU_hours": 0.76, "longest_run": "Our DFT code, HSE06 DFPT Γ-point phonons with their ground state (2 atoms, 7×7×7 k-mesh): 2.9 min on 16 vCPUs (Intel Xeon)"}, {"method": "HSE06+D3", "program": "our DFT code", "structure_from": "HSE06+D3", "calculation": "lattice dynamics at Γ", "values": {"highest phonon at Γ without LO–TO splitting": 45.8}, "minus_measured": {"highest phonon at Γ without LO–TO splitting": 14.1}, "vCPU_hours": 0.2, "longest_run": "Our DFT code, HSE06+D3 DFPT Γ-point phonons with their ground state (2 atoms, 7×7×7 k-mesh): 45 s on 16 vCPUs (Intel Xeon)"}, {"method": "HSEsol", "program": "our DFT code", "structure_from": "HSEsol", "calculation": "lattice dynamics at Γ", "values": {"highest phonon at Γ without LO–TO splitting": 27.7}, "minus_measured": {"highest phonon at Γ without LO–TO splitting": -4.0}, "vCPU_hours": 0.73, "longest_run": "Our DFT code, HSEsol DFPT Γ-point phonons with their ground state (2 atoms, 7×7×7 k-mesh): 2.7 min on 16 vCPUs (Intel Xeon)"}, {"method": "PBE0", "program": "our DFT code", "structure_from": "PBE0", "calculation": "lattice dynamics at Γ", "qualified_as": {"highest phonon at Γ without LO–TO splitting": "negative for an imaginary frequency, though too near zero to be told from a real one"}, "caution": "Some of these results are doubtful; see the notes after them.", "values": {"highest phonon at Γ without LO–TO splitting": -13.8}, "vCPU_hours": 0.22, "longest_run": "Our DFT code, PBE0 DFPT Γ-point phonons with their ground state (2 atoms, 7×7×7 k-mesh): 49 s on 16 vCPUs (Intel Xeon)"}, {"method": "r²SCAN0", "program": "our DFT code", "structure_from": "r²SCAN0", "calculation": "lattice dynamics at Γ", "qualified_as": {"highest phonon at Γ without LO–TO splitting": "negative for an imaginary frequency, so the structure is unstable in this method"}, "values": {"highest phonon at Γ without LO–TO splitting": -28.0}, "vCPU_hours": 0.8, "longest_run": "Our DFT code, r²SCAN0 DFPT Γ-point phonons with their ground state (2 atoms, 7×7×7 k-mesh): 3.0 min on 16 vCPUs (Intel Xeon)", "notes_on_the_results": {"notes": ["An imaginary frequency means that in r²SCAN0 the crystal would distort along that vibration."]}}, {"method": "r²SCANh", "program": "our DFT code", "structure_from": "r²SCANh", "calculation": "lattice dynamics at Γ", "qualified_as": {"highest phonon at Γ without LO–TO splitting": "negative for an imaginary frequency, though too near zero to be told from a real one"}, "caution": "Some of these results are doubtful; see the notes after them.", "values": {"highest phonon at Γ without LO–TO splitting": -14.6}, "vCPU_hours": 1.1, "longest_run": "Our DFT code, r²SCANh DFPT Γ-point phonons with their ground state (2 atoms, 7×7×7 k-mesh): 4.2 min on 16 vCPUs (Intel Xeon)"}]}, "notes_on_the_results": {"notes_on_several_methods": [{"methods": ["revPBE", "RPBE", "BEEF-vdW", "r²SCAN", "HSE06", "PBE0", "r²SCANh"], "note": "The lowest frequency is too near zero to tell whether the crystal would distort, since for such a vibration a real one under 20 cm⁻¹ can't be told from an imaginary one."}]}}